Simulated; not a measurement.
{"formula": "SeCl4", "space_group": "C2/c", "property": "cell", "units": {"volume": "Å³ per atom", "a": "Å", "b": "Å", "c": "Å", "β": "degrees"}, "notes": ["The measured volume is a single paper's, mostly at room temperature, and other papers' can differ from it by 1 or 2%.", "A calculated cell leaves out zero-point and thermal expansion, unless its method names them.", "The starting structure is a measured one from the Crystallography Open Database, with 40 atoms in the primitive cell.", "The measured cell has been carried to the calculated one's setting, which needn't be its paper's.", "A method without structure_from relaxed the crystal itself. Its time sums all of its runs on this crystal, with any search of magnetic orders. A method with structure_from starts from that ground state, whose runs its time leaves out, and so does one with relaxed_again_from, which then relaxes the crystal by its own method. Runs on elements and free atoms, which many crystals share, are mostly left out too. Machines differ, so like runs' times can differ severalfold. K-points are counted before symmetry."], "notes_on_several_methods": [{"methods": ["MACE-MPA-0 (a learned potential that was trained on PBE), at its own relaxed structure and not DFT's", "PET-MAD (a learned potential that was trained on r²SCAN), at its own relaxed structure and not DFT's", "PET-OMat (a learned potential that was trained on PBE), at its own relaxed structure and not DFT's", "PET-OMATPES (a learned potential that was trained on r²SCAN), at its own relaxed structure and not DFT's"], "note": "If its parts are held together only weakly, the volume can be far off, since the energy then changes little with the gaps between them and no potential has dispersion."}], "caution": "Some of these results are doubtful; see the notes after them.", "measured": [{"quantity": "volume", "value": 27.18, "conditions": "at an unlisted temperature", "source": "Zeitschrift für Naturforschung B 36, 1516, 1981; COD 7221331"}, {"quantity": "a", "value": 16.548, "conditions": "at an unlisted temperature", "source": "Zeitschrift für Naturforschung B 36, 1516, 1981; COD 7221331"}, {"quantity": "b", "value": 9.81, "conditions": "at an unlisted temperature", "source": "Zeitschrift für Naturforschung B 36, 1516, 1981; COD 7221331"}, {"quantity": "c", "value": 15.029, "conditions": "at an unlisted temperature", "source": "Zeitschrift für Naturforschung B 36, 1516, 1981; COD 7221331"}, {"quantity": "β", "value": 116.95, "conditions": "at an unlisted temperature", "source": "Zeitschrift für Naturforschung B 36, 1516, 1981; COD 7221331"}], "calculated": {"learned potentials": [{"method": "MACE-MPA-0 (a learned potential that was trained on PBE), at its own relaxed structure and not DFT's", "program": "UPET 0.3.1; MACE 0.3.16; ASE 3.30", "calculation": "a look by learned potentials", "values": {"volume": 33.57}, "minus_measured": {"volume": 6.39}, "vCPU_hours": 0.35, "longest_run": "The learned potentials MACE-MPA-0, PET-MAD, PET-OMat and PET-OMATPES, relaxation in each (24 atoms): 97 s on 4 vCPUs (AMD EPYC)", "time_is_shared_with": ["PET-MAD", "PET-OMATPES", "PET-OMat"]}, {"method": "PET-MAD (a learned potential that was trained on r²SCAN), at its own relaxed structure and not DFT's", "program": "UPET 0.3.1; MACE 0.3.16; ASE 3.30", "calculation": "a look by learned potentials", "values": {"volume": 28.63}, "minus_measured": {"volume": 1.45}, "vCPU_hours": 0.35, "longest_run": "The learned potentials MACE-MPA-0, PET-MAD, PET-OMat and PET-OMATPES, relaxation in each (24 atoms): 97 s on 4 vCPUs (AMD EPYC)", "time_is_shared_with": ["PET-OMATPES", "PET-OMat", "MACE-MPA-0"]}, {"method": "PET-OMat (a learned potential that was trained on PBE), at its own relaxed structure and not DFT's", "program": "UPET 0.3.1; MACE 0.3.16; ASE 3.30", "calculation": "a look by learned potentials", "values": {"volume": 34.73}, "minus_measured": {"volume": 7.55}, "vCPU_hours": 0.35, "longest_run": "The learned potentials MACE-MPA-0, PET-MAD, PET-OMat and PET-OMATPES, relaxation in each (24 atoms): 97 s on 4 vCPUs (AMD EPYC)", "time_is_shared_with": ["PET-MAD", "PET-OMATPES", "MACE-MPA-0"]}, {"method": "PET-OMATPES (a learned potential that was trained on r²SCAN), at its own relaxed structure and not DFT's", "program": "UPET 0.3.1; MACE 0.3.16; ASE 3.30", "calculation": "a look by learned potentials", "values": {"volume": 28.34}, "minus_measured": {"volume": 1.16}, "vCPU_hours": 0.35, "longest_run": "The learned potentials MACE-MPA-0, PET-MAD, PET-OMat and PET-OMATPES, relaxation in each (24 atoms): 97 s on 4 vCPUs (AMD EPYC)", "time_is_shared_with": ["PET-MAD", "PET-OMat", "MACE-MPA-0"]}], "the local density approximation": [{"method": "LDA", "program": "our DFT code", "values": {"volume": 24.07, "a": 15.76, "b": 9.648, "c": 14.186, "β": 116.79}, "minus_measured": {"volume": -3.11, "a": -0.788, "b": -0.162, "c": -0.843, "β": -0.16}, "volume_above_measured_percent": -11.5, "vCPU_hours": 0.97, "longest_run": "Our DFT code, LDA relaxation (40 atoms, 15 k-points, 8 steps): 59 s on 16 vCPUs (Intel Xeon)"}], "GGAs": [{"method": "BLYP", "program": "our DFT code", "caution": "Some of these results are doubtful; see the notes after them.", "values": {"volume": 117.39}, "minus_measured": {"volume": 90.21}, "volume_above_measured_percent": 331.8, "vCPU_hours": 2.7, "longest_run": "Our DFT code, BLYP relaxation (40 atoms, 15 k-points, 24 steps): 4.4 min on 16 vCPUs (Intel Xeon)"}, {"method": "PBE", "program": "VASP 6.6.1", "caution": "Some of these results are doubtful; see the notes after them.", "values": {"volume": 36.08, "a": 18.21, "b": 10.207, "c": 17.043, "β": 114.32}, "minus_measured": {"volume": 8.9, "a": 1.662, "b": 0.397, "c": 2.014, "β": -2.63}, "volume_above_measured_percent": 32.7}, {"method": "PBE", "program": "our DFT code", "caution": "Some of these results are doubtful; see the notes after them.", "values": {"volume": 36.34, "a": 18.062, "b": 10.175, "c": 17.184, "β": 112.98}, "minus_measured": {"volume": 9.16, "a": 1.514, "b": 0.365, "c": 2.155, "β": -3.97}, "volume_above_measured_percent": 33.7, "vCPU_hours": 1.3, "longest_run": "Our DFT code, PBE single point with band energies (40 atoms, 9 k-points, bands at 36 k-points): 2.1 min on 16 vCPUs (Intel Xeon)"}, {"method": "PBEsol", "program": "our DFT code", "values": {"volume": 30.19, "a": 17.227, "b": 9.876, "c": 15.657, "β": 114.96}, "minus_measured": {"volume": 3.01, "a": 0.679, "b": 0.066, "c": 0.628, "β": -1.99}, "volume_above_measured_percent": 11.0, "vCPU_hours": 0.9, "longest_run": "Our DFT code, PBEsol relaxation (40 atoms, 48 k-points, 2 steps): 43 s on 16 vCPUs (Intel Xeon)"}, {"method": "PBEsol", "program": "VASP 6.6.1", "values": {"volume": 30.07, "a": 17.27, "b": 9.93, "c": 15.532, "β": 115.4}, "minus_measured": {"volume": 2.89, "a": 0.722, "b": 0.12, "c": 0.503, "β": -1.55}, "volume_above_measured_percent": 10.6}, {"method": "revPBE", "program": "our DFT code", "caution": "Some of these results are doubtful; see the notes after them.", "values": {"volume": 50.61}, "minus_measured": {"volume": 23.43}, "volume_above_measured_percent": 86.2, "vCPU_hours": 1.4, "longest_run": "Our DFT code, revPBE relaxation (40 atoms, 15 k-points, 22 steps): 3.1 min on 16 vCPUs (Intel Xeon)"}, {"method": "RPBE", "program": "our DFT code", "caution": "Some of these results are doubtful; see the notes after them.", "values": {"volume": 42.21, "a": 18.885, "b": 10.771, "c": 18.013, "β": 112.85}, "minus_measured": {"volume": 15.03, "a": 2.337, "b": 0.961, "c": 2.984, "β": -4.1}, "volume_above_measured_percent": 55.3, "vCPU_hours": 0.74, "longest_run": "Our DFT code, RPBE relaxation (40 atoms, 15 k-points, 15 steps): 59 s on 16 vCPUs (AMD EPYC)"}], "GGAs with dispersion forces": [{"method": "BEEF-vdW", "program": "VASP 6.6.1", "values": {"volume": 30.43, "a": 17.15, "b": 10.312, "c": 15.433, "β": 116.87}, "minus_measured": {"volume": 3.25, "a": 0.602, "b": 0.502, "c": 0.404, "β": -0.08}, "volume_above_measured_percent": 11.9}, {"method": "optB86b-vdW", "program": "VASP 6.6.1", "values": {"volume": 26.47, "a": 16.266, "b": 9.996, "c": 14.584, "β": 116.73}, "minus_measured": {"volume": -0.71, "a": -0.282, "b": 0.186, "c": -0.445, "β": -0.22}, "volume_above_measured_percent": -2.6}, {"method": "optB88-vdW", "program": "VASP 6.6.1", "values": {"volume": 26.58, "a": 16.288, "b": 10.004, "c": 14.611, "β": 116.75}, "minus_measured": {"volume": -0.6, "a": -0.26, "b": 0.194, "c": -0.418, "β": -0.2}, "volume_above_measured_percent": -2.2}, {"method": "PBE+D3", "program": "our DFT code", "values": {"volume": 27.39, "a": 16.482, "b": 10.058, "c": 14.796, "β": 116.72}, "minus_measured": {"volume": 0.21, "a": -0.066, "b": 0.248, "c": -0.233, "β": -0.23}, "volume_above_measured_percent": 0.7, "vCPU_hours": 0.71, "longest_run": "Our DFT code, PBE+D3 single point with band energies (40 atoms, 15 k-points, bands at 41 k-points): 45 s on 16 vCPUs (Intel Xeon)"}, {"method": "rev-vdW-DF2", "program": "VASP 6.6.1", "values": {"volume": 26.62, "a": 16.301, "b": 10.004, "c": 14.624, "β": 116.73}, "minus_measured": {"volume": -0.56, "a": -0.247, "b": 0.194, "c": -0.405, "β": -0.22}, "volume_above_measured_percent": -2.1}, {"method": "revPBE+D3", "program": "our DFT code", "values": {"volume": 27.0, "a": 16.352, "b": 10.095, "c": 14.645, "β": 116.7}, "minus_measured": {"volume": -0.18, "a": -0.196, "b": 0.285, "c": -0.384, "β": -0.25}, "volume_above_measured_percent": -0.7, "vCPU_hours": 0.97, "longest_run": "Our DFT code, revPBE+D3 relaxation (40 atoms, 15 k-points, 9 steps): 1.7 min on 16 vCPUs (Intel Xeon)"}, {"method": "rVV10", "program": "VASP 6.6.1", "values": {"volume": 26.41, "a": 16.26, "b": 9.959, "c": 14.615, "β": 116.8}, "minus_measured": {"volume": -0.77, "a": -0.288, "b": 0.149, "c": -0.414, "β": -0.15}, "volume_above_measured_percent": -2.9}, {"method": "vdW-DF-cx", "program": "VASP 6.6.1", "values": {"volume": 27.71, "a": 16.529, "b": 10.147, "c": 14.782, "β": 116.61}, "minus_measured": {"volume": 0.53, "a": -0.019, "b": 0.337, "c": -0.247, "β": -0.34}, "volume_above_measured_percent": 1.9}, {"method": "vdW-DF2", "program": "VASP 6.6.1", "values": {"volume": 28.83, "a": 16.754, "b": 10.232, "c": 15.073, "β": 116.78}, "minus_measured": {"volume": 1.65, "a": 0.206, "b": 0.422, "c": 0.044, "β": -0.17}, "volume_above_measured_percent": 6.1}, {"method": "vdW-DF3-opt2", "program": "VASP 6.6.1", "values": {"volume": 25.95, "a": 16.154, "b": 9.931, "c": 14.491, "β": 116.74}, "minus_measured": {"volume": -1.23, "a": -0.394, "b": 0.121, "c": -0.538, "β": -0.21}, "volume_above_measured_percent": -4.5}], "meta-GGAs": [{"method": "LAK", "program": "VASP 6.6.1", "values": {"volume": 27.09, "a": 16.445, "b": 9.901, "c": 14.939, "β": 117.02}, "minus_measured": {"volume": -0.09, "a": -0.103, "b": 0.091, "c": -0.09, "β": 0.07}, "volume_above_measured_percent": -0.4}, {"method": "MS2", "program": "VASP 6.6.1", "values": {"volume": 30.71, "a": 17.291, "b": 10.12, "c": 15.684, "β": 116.49}, "minus_measured": {"volume": 3.53, "a": 0.743, "b": 0.31, "c": 0.655, "β": -0.46}, "volume_above_measured_percent": 12.9}, {"method": "revTPSS", "program": "VASP 6.6.1", "caution": "Some of these results are doubtful; see the notes after them.", "values": {"volume": 42.15, "a": 19.622, "b": 10.493, "c": 18.318, "β": 116.62}, "minus_measured": {"volume": 14.97, "a": 3.074, "b": 0.683, "c": 3.289, "β": -0.33}, "volume_above_measured_percent": 55.0}, {"method": "r²SCAN", "program": "our DFT code", "values": {"volume": 28.83, "a": 16.803, "b": 10.146, "c": 15.145, "β": 116.71}, "minus_measured": {"volume": 1.65, "a": 0.255, "b": 0.336, "c": 0.116, "β": -0.24}, "volume_above_measured_percent": 6.1, "vCPU_hours": 1.6, "longest_run": "Our DFT code, r²SCAN single point (40 atoms, 15 k-points, spin-polarised): 87 s on 16 vCPUs (Intel Xeon)"}, {"method": "r²SCAN", "program": "VASP 6.6.1", "values": {"volume": 28.78, "a": 16.797, "b": 10.136, "c": 15.135, "β": 116.69}, "minus_measured": {"volume": 1.6, "a": 0.249, "b": 0.326, "c": 0.106, "β": -0.26}, "volume_above_measured_percent": 5.9}, {"method": "r²SCAN+D3", "program": "our DFT code", "values": {"volume": 26.82, "a": 16.358, "b": 9.985, "c": 14.713, "β": 116.78}, "minus_measured": {"volume": -0.36, "a": -0.19, "b": 0.175, "c": -0.316, "β": -0.17}, "volume_above_measured_percent": -1.4, "vCPU_hours": 1.2, "longest_run": "Our DFT code, r²SCAN+D3 relaxation (40 atoms, 15 k-points, 10 steps): 77 s on 16 vCPUs (Intel Xeon)"}, {"method": "r²SCAN+D4", "program": "our DFT code", "values": {"volume": 27.08, "a": 16.418, "b": 10.009, "c": 14.77, "β": 116.79}, "minus_measured": {"volume": -0.1, "a": -0.13, "b": 0.199, "c": -0.259, "β": -0.16}, "volume_above_measured_percent": -0.4, "vCPU_hours": 1.7, "longest_run": "Our DFT code, r²SCAN+D4 single point with band energies (40 atoms, 15 k-points, bands at 30 k-points): 1.9 min on 16 vCPUs (Intel Xeon)"}, {"method": "r²SCAN+rVV10", "program": "our DFT code", "values": {"volume": 26.3, "a": 16.237, "b": 9.946, "c": 14.594, "β": 116.78}, "minus_measured": {"volume": -0.88, "a": -0.311, "b": 0.136, "c": -0.435, "β": -0.17}, "volume_above_measured_percent": -3.3, "vCPU_hours": 1.3, "longest_run": "Our DFT code, r²SCAN+rVV10 relaxation (40 atoms, 15 k-points, 8 steps): 1.9 min on 16 vCPUs (Intel Xeon)"}, {"method": "r²SCAN-L", "program": "VASP 6.6.1", "values": {"volume": 28.13, "a": 16.634, "b": 10.124, "c": 14.966, "β": 116.76}, "minus_measured": {"volume": 0.95, "a": 0.086, "b": 0.314, "c": -0.063, "β": -0.19}, "volume_above_measured_percent": 3.5}, {"method": "SCAN", "program": "VASP 6.6.1", "values": {"volume": 27.79, "a": 16.591, "b": 10.028, "c": 14.94, "β": 116.56}, "minus_measured": {"volume": 0.61, "a": 0.043, "b": 0.218, "c": -0.089, "β": -0.39}, "volume_above_measured_percent": 2.2}], "hybrid functionals": [{"method": "B3LYP", "program": "our DFT code", "caution": "Some of these results are doubtful; see the notes after them.", "values": {"volume": 92.83}, "minus_measured": {"volume": 65.65}, "volume_above_measured_percent": 241.5, "vCPU_hours": 14, "longest_run": "Our DFT code, B3LYP relaxation (40 atoms, 3 k-points, 17 steps): 16 min on 32 vCPUs (Intel Xeon)"}, {"method": "HSE06", "program": "our DFT code", "caution": "Some of these results are doubtful; see the notes after them.", "values": {"volume": 36.01}, "minus_measured": {"volume": 8.83}, "volume_above_measured_percent": 32.5, "vCPU_hours": 5.5, "longest_run": "Our DFT code, HSE06 single point with band energies (40 atoms, 3 k-points, bands at 7 k-points): 3.5 min on 32 vCPUs (Intel Xeon)"}, {"method": "HSE06+D3", "program": "our DFT code", "values": {"volume": 26.67, "a": 16.389, "b": 9.901, "c": 14.745, "β": 116.89}, "minus_measured": {"volume": -0.51, "a": -0.159, "b": 0.091, "c": -0.284, "β": -0.06}, "volume_above_measured_percent": -1.9, "vCPU_hours": 3.1, "longest_run": "Our DFT code, r²SCAN+rVV10 relaxation (40 atoms, 15 k-points, 8 steps): 1.9 min on 16 vCPUs (Intel Xeon)"}, {"method": "HSEsol", "program": "our DFT code", "values": {"volume": 30.8, "a": 17.517, "b": 9.801, "c": 15.968, "β": 115.99}, "minus_measured": {"volume": 3.62, "a": 0.969, "b": -0.009, "c": 0.939, "β": -0.96}, "volume_above_measured_percent": 13.3, "vCPU_hours": 21, "longest_run": "Our DFT code, HSEsol relaxation (40 atoms, 3 k-points, 16 steps): 31 min on 32 vCPUs (AMD EPYC)"}, {"method": "PBE0", "program": "our DFT code", "caution": "Some of these results are doubtful; see the notes after them.", "values": {"volume": 36.11}, "minus_measured": {"volume": 8.93}, "volume_above_measured_percent": 32.8, "vCPU_hours": 6.2, "longest_run": "Our DFT code, PBE0 relaxation (40 atoms, 3 k-points, 14 steps): 4.6 min on 32 vCPUs (Intel Xeon)"}, {"method": "r²SCAN0", "program": "our DFT code", "values": {"volume": 29.06, "a": 16.928, "b": 9.971, "c": 15.439, "β": 116.88}, "minus_measured": {"volume": 1.88, "a": 0.38, "b": 0.161, "c": 0.41, "β": -0.07}, "volume_above_measured_percent": 6.9, "vCPU_hours": 4.3, "longest_run": "Our DFT code, r²SCAN0 relaxation (40 atoms, 3 k-points, 7 steps): 2.7 min on 32 vCPUs (Intel Xeon)"}, {"method": "r²SCANh", "program": "our DFT code", "values": {"volume": 28.96, "a": 16.868, "b": 10.068, "c": 15.285, "β": 116.8}, "minus_measured": {"volume": 1.78, "a": 0.32, "b": 0.258, "c": 0.256, "β": -0.15}, "volume_above_measured_percent": 6.5, "vCPU_hours": 2.8, "longest_run": "Our DFT code, r²SCANh relaxation (40 atoms, 3 k-points, 8 steps): 92 s on 32 vCPUs (Intel Xeon)"}]}, "without_a_value": [{"methods": ["HSE06 in VASP"], "why": "It gave no result. The structure did not settle into a minimum in HSE06."}, {"methods": ["AM05 in VASP"], "why": "It gave no result. The electrons did not reach self-consistency."}, {"methods": ["r²SCAN in ABINIT"], "why": "It gave no result. Our own script stopped ABINIT's run of band energies, because its log had been silent for 30 minutes. But ABINIT logs only the first k-point of such a run, so it was probably still working. That is listed as an error, though the stop was ours."}, {"methods": ["OFR2 in VASP"], "why": "Our set-up doesn't run it."}], "notes_on_the_results": {"notes_on_several_methods": [{"methods": ["BLYP", "PBE", "revPBE", "RPBE", "revTPSS", "B3LYP", "HSE06", "PBE0"], "note": "Its relaxation moved far from the starting structure, so its bonding may differ from the real crystal's."}, {"methods": ["BLYP", "PBE", "revPBE", "RPBE", "revTPSS", "B3LYP", "HSE06", "PBE0"], "note": "Its layers, chains or molecules are all but unbound in this functional, so its volume probably depends on where the relaxation stopped."}]}}